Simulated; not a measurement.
{"formula": "Tb3Fe5O12", "space_group": "Ia-3d", "property": "cell", "units": {"volume": "Å³ per atom", "a": "Å"}, "notes": ["The measured volume is a single paper's, mostly at room temperature, and other papers' can differ from it by 1 or 2%.", "A calculated cell leaves out zero-point and thermal expansion, unless its method names them.", "The starting structure is a measured one from the Crystallography Open Database, with 80 atoms in the primitive cell.", "Our PAW files hold the 4f electrons of Tb in the core, as those of a trivalent ion, so its 4f moments and levels are left out unless a method treats that shell by name.", "The ground states with a U are in r²SCAN+U (U = 2.5 eV on Fe) and PBE+U (U = 3.5 eV on Fe).", "Each ground state has the lowest of a few collinear magnetic orders, which needn't be the real crystal's.", "A method without structure_from relaxed the crystal itself. Its time sums all of its runs on this crystal, with any search of magnetic orders. A method with structure_from starts from that ground state, whose runs its time leaves out, and so does one with relaxed_again_from, which then relaxes the crystal by its own method. Runs on elements and free atoms, which many crystals share, are mostly left out too. Machines differ, so like runs' times can differ severalfold. K-points are counted before symmetry."], "measured": [{"quantity": "volume", "value": 12.02, "conditions": "at an unlisted temperature", "source": "Izvestiya Akademii Nauk SSSR, Neorganicheskie Materialy 9, 809, 1973; COD 1525935"}, {"quantity": "a", "value": 12.435, "conditions": "at an unlisted temperature", "source": "Izvestiya Akademii Nauk SSSR, Neorganicheskie Materialy 9, 809, 1973; COD 1525935"}], "calculated": {"the local density approximation": [{"method": "LDA", "program": "our DFT code", "notes": ["The ground state's runs didn't search the filling of the open d or f shell, so a state of lower energy, perhaps with a gap, may have been missed."], "values": {"volume": 11.1, "a": 12.111}, "minus_measured": {"volume": -0.92, "a": -0.324}, "volume_above_measured_percent": -7.6, "magnetic_order": "ferrimagnetic", "vCPU_hours": 122, "longest_run": "Our DFT code, LDA relaxation (80 atoms, 4×4×4 k-mesh, spin-polarised, 7 steps): 41 min on 16 vCPUs (Intel Xeon)"}], "GGAs": [{"method": "AM05", "program": "VASP 6.6.1", "values": {"volume": 11.58, "a": 12.282}, "minus_measured": {"volume": -0.44, "a": -0.153}, "volume_above_measured_percent": -3.6, "magnetic_order": "ferrimagnetic, undecided"}, {"method": "BLYP", "program": "our DFT code", "values": {"volume": 12.46, "a": 12.585}, "minus_measured": {"volume": 0.44, "a": 0.15}, "volume_above_measured_percent": 3.7, "magnetic_order": "ferrimagnetic", "vCPU_hours": 227, "longest_run": "Our DFT code, BLYP single point (160 atoms, 16 k-points, spin-polarised, light settings): 65 min on 16 vCPUs (Intel Xeon)"}, {"method": "PBE", "program": "our DFT code", "values": {"volume": 12.06, "a": 12.448}, "minus_measured": {"volume": 0.04, "a": 0.013}, "volume_above_measured_percent": 0.3, "magnetic_order": "ferrimagnetic", "vCPU_hours": 242, "longest_run": "Our DFT code, PBE relaxation (80 atoms, 4×4×4 k-mesh, spin-polarised, 6 steps): 73 min on 32 vCPUs (AMD EPYC)"}, {"method": "PBEsol", "program": "our DFT code", "values": {"volume": 11.54, "a": 12.268}, "minus_measured": {"volume": -0.48, "a": -0.167}, "volume_above_measured_percent": -4.0, "magnetic_order": "ferrimagnetic", "vCPU_hours": 292, "longest_run": "Our DFT code, PBEsol single point (160 atoms, 16 k-points, spin-polarised, light settings): 3.1 h on 16 vCPUs (Intel Xeon)"}, {"method": "revPBE", "program": "Our DFT code and perhaps", "values": {"volume": 12.34, "a": 12.545}, "minus_measured": {"volume": 0.32, "a": 0.11}, "volume_above_measured_percent": 2.7, "magnetic_order": "ferrimagnetic", "vCPU_hours": 230, "longest_run": "Our DFT code, revPBE relaxation, unfinished (160 atoms, 16 k-points, spin-polarised): 5.0 h on 16 vCPUs (Intel Xeon)"}, {"method": "RPBE", "program": "our DFT code", "values": {"volume": 12.45, "a": 12.582}, "minus_measured": {"volume": 0.43, "a": 0.147}, "volume_above_measured_percent": 3.6, "magnetic_order": "ferrimagnetic", "vCPU_hours": 217, "longest_run": "Our DFT code, RPBE relaxation (160 atoms, 16 k-points, spin-polarised, 12 steps): 2.5 h on 32 vCPUs (Intel Xeon)"}, {"method": "PBEsol, at 300 K with vibrations, on the crystal relaxed again in that", "program": "Our DFT code; the learned potential PET-OMat", "relaxed_again_from": "r²SCAN+U", "calculation": "quasi-harmonic phonons", "magnetic_order_of_its_ground_state": "ferrimagnetic", "notes": ["Learned potentials only chose its wavevectors and screened its stability."], "values": {"volume": 11.67}, "details": {"volume": "and 11.54 without them"}, "minus_measured": {"volume": -0.35}, "vCPU_hours": 582, "longest_run": "Our DFT code, PBEsol single point (160 atoms, 36 k-points, spin-polarised): 2.2 h on 32 vCPUs (Intel Xeon)"}], "GGAs with dispersion forces": [{"method": "BEEF-vdW", "program": "VASP 6.6.1", "values": {"volume": 12.26, "a": 12.518}, "minus_measured": {"volume": 0.24, "a": 0.083}, "volume_above_measured_percent": 2.0, "magnetic_order": "ferrimagnetic, undecided"}, {"method": "optB86b-vdW", "program": "VASP 6.6.1", "values": {"volume": 11.78, "a": 12.351}, "minus_measured": {"volume": -0.24, "a": -0.084}, "volume_above_measured_percent": -2.0, "magnetic_order": "ferrimagnetic, undecided"}, {"method": "optB88-vdW", "program": "VASP 6.6.1", "values": {"volume": 11.9, "a": 12.395}, "minus_measured": {"volume": -0.12, "a": -0.04}, "volume_above_measured_percent": -1.0, "magnetic_order": "ferrimagnetic, undecided"}, {"method": "PBE+D3", "program": "our DFT code", "values": {"volume": 11.84, "a": 12.375}, "minus_measured": {"volume": -0.18, "a": -0.06}, "volume_above_measured_percent": -1.5, "magnetic_order": "ferrimagnetic", "vCPU_hours": 285, "longest_run": "Our DFT code, PBE+D3 single point, with its SCF unconverged (160 atoms, 16 k-points, spin-polarised, light settings): 2.3 h on 16 vCPUs (Intel Xeon)"}, {"method": "rev-vdW-DF2", "program": "VASP 6.6.1", "values": {"volume": 11.8, "a": 12.358}, "minus_measured": {"volume": -0.22, "a": -0.077}, "volume_above_measured_percent": -1.8, "magnetic_order": "ferrimagnetic, undecided"}, {"method": "revPBE+D3", "program": "our DFT code", "values": {"volume": 11.92, "a": 12.402}, "minus_measured": {"volume": -0.1, "a": -0.033}, "volume_above_measured_percent": -0.8, "magnetic_order": "ferrimagnetic", "vCPU_hours": 287, "longest_run": "Our DFT code, revPBE+D3 relaxation (80 atoms, 4×4×4 k-mesh, spin-polarised, 6 steps): 2.6 h on 32 vCPUs (Intel Xeon)"}, {"method": "rVV10", "program": "VASP 6.6.1", "values": {"volume": 12.16, "a": 12.484}, "minus_measured": {"volume": 0.14, "a": 0.049}, "volume_above_measured_percent": 1.2, "magnetic_order": "ferrimagnetic, undecided"}, {"method": "vdW-DF-cx", "program": "VASP 6.6.1", "values": {"volume": 11.65, "a": 12.308}, "minus_measured": {"volume": -0.37, "a": -0.127}, "volume_above_measured_percent": -3.0, "magnetic_order": "ferrimagnetic, undecided"}, {"method": "vdW-DF2", "program": "VASP 6.6.1", "values": {"volume": 12.68, "a": 12.66}, "minus_measured": {"volume": 0.66, "a": 0.225}, "volume_above_measured_percent": 5.5, "magnetic_order": "ferrimagnetic, undecided"}, {"method": "vdW-DF3-opt2", "program": "VASP 6.6.1", "values": {"volume": 11.73, "a": 12.336}, "minus_measured": {"volume": -0.29, "a": -0.099}, "volume_above_measured_percent": -2.4, "magnetic_order": "ferrimagnetic, undecided"}], "meta-GGAs": [{"method": "LAK", "program": "VASP 6.6.1", "values": {"volume": 12.2, "a": 12.498}, "minus_measured": {"volume": 0.18, "a": 0.063}, "volume_above_measured_percent": 1.5, "magnetic_order": "ferrimagnetic, undecided"}, {"method": "revTPSS", "program": "VASP 6.6.1", "values": {"volume": 11.82, "a": 12.366}, "minus_measured": {"volume": -0.2, "a": -0.069}, "volume_above_measured_percent": -1.7, "magnetic_order": "ferrimagnetic, undecided"}, {"method": "r²SCAN", "program": "our DFT code", "values": {"volume": 11.85, "a": 12.375}, "minus_measured": {"volume": -0.17, "a": -0.06}, "volume_above_measured_percent": -1.4, "magnetic_order": "ferrimagnetic", "vCPU_hours": 28, "longest_run": "Our DFT code, r²SCAN single point (80 atoms, 3×3×3 k-mesh, spin-polarised, light settings): 3.8 min on 16 vCPUs (Intel Xeon)"}, {"method": "r²SCAN", "program": "VASP 6.6.1", "values": {"volume": 11.83, "a": 12.372}, "minus_measured": {"volume": -0.19, "a": -0.063}, "volume_above_measured_percent": -1.5, "magnetic_order": "ferrimagnetic, undecided"}, {"method": "r²SCAN+D3", "program": "our DFT code", "values": {"volume": 11.76, "a": 12.345}, "minus_measured": {"volume": -0.26, "a": -0.09}, "volume_above_measured_percent": -2.2, "magnetic_order": "ferrimagnetic", "vCPU_hours": 25, "longest_run": "Our DFT code, r²SCAN+D3 single point (80 atoms, 3×3×3 k-mesh, spin-polarised, light settings): 5.6 min on 16 vCPUs (Intel Xeon)"}, {"method": "r²SCAN+D4", "program": "our DFT code", "values": {"volume": 11.76, "a": 12.347}, "minus_measured": {"volume": -0.26, "a": -0.088}, "volume_above_measured_percent": -2.1, "magnetic_order": "ferrimagnetic", "vCPU_hours": 28, "longest_run": "Our DFT code, r²SCAN+D4 single point (80 atoms, 3×3×3 k-mesh, spin-polarised, light settings): 4.3 min on 16 vCPUs (Intel Xeon)"}, {"method": "r²SCAN+rVV10", "program": "our DFT code", "values": {"volume": 11.73, "a": 12.336}, "minus_measured": {"volume": -0.29, "a": -0.099}, "volume_above_measured_percent": -2.4, "magnetic_order": "ferrimagnetic", "vCPU_hours": 23, "longest_run": "Our DFT code, r²SCAN+rVV10 single point (80 atoms, 3×3×3 k-mesh, spin-polarised, light settings): 2.9 min on 16 vCPUs (Intel Xeon)"}], "functionals with a Hubbard U": [{"method": "PBE+U", "program": "our DFT code", "values": {"volume": 12.28, "a": 12.526}, "minus_measured": {"volume": 0.26, "a": 0.091}, "volume_above_measured_percent": 2.2, "magnetic_order": "ferrimagnetic", "vCPU_hours": 28, "longest_run": "Our DFT code, PBE+U single point (160 atoms, 4 k-points, spin-polarised, light settings): 4.6 min on 16 vCPUs (AMD EPYC)"}, {"method": "r²SCAN+U", "program": "our DFT code", "values": {"volume": 11.96, "a": 12.414}, "minus_measured": {"volume": -0.06, "a": -0.021}, "volume_above_measured_percent": -0.5, "magnetic_order": "ferrimagnetic", "vCPU_hours": 14, "longest_run": "Our DFT code, r²SCAN+U single point (80 atoms, 2×2×2 k-mesh, spin-polarised, light settings): 2.4 min on 16 vCPUs (Intel Xeon)"}, {"method": "r²SCAN+U, at 300 K with vibrations", "program": "Our DFT code; the learned potential PET-OMat", "structure_from": "r²SCAN+U", "calculation": "quasi-harmonic phonons", "magnetic_order_of_its_ground_state": "ferrimagnetic", "notes": ["Learned potentials only chose its wavevectors and screened its stability."], "values": {"volume": 12.09}, "details": {"volume": "and 11.96 without them"}, "minus_measured": {"volume": 0.07}, "vCPU_hours": 34, "longest_run": "Our DFT code, r²SCAN+U single point (160 atoms, 16 k-points, spin-polarised): 12 min on 16 vCPUs (AMD EPYC)"}], "hybrid functionals": [{"method": "B3LYP", "program": "our DFT code", "values": {"volume": 12.22, "a": 12.505}, "minus_measured": {"volume": 0.2, "a": 0.07}, "volume_above_measured_percent": 1.7, "magnetic_order": "ferrimagnetic, undecided", "vCPU_hours": 102, "longest_run": "Our DFT code, B3LYP relaxation (80 atoms, 2 k-points, spin-polarised, 5 steps): 44 min on 32 vCPUs (Intel Xeon)"}, {"method": "HSE06", "program": "our DFT code", "values": {"volume": 11.9, "a": 12.396}, "minus_measured": {"volume": -0.12, "a": -0.039}, "volume_above_measured_percent": -0.9, "magnetic_order": "ferrimagnetic, undecided", "vCPU_hours": 79, "longest_run": "Our DFT code, HSE06 relaxation (80 atoms, 2 k-points, spin-polarised, 4 steps): 24 min on 32 vCPUs (AMD EPYC)"}, {"method": "HSE06+D3", "program": "our DFT code", "values": {"volume": 11.68, "a": 12.316}, "minus_measured": {"volume": -0.34, "a": -0.119}, "volume_above_measured_percent": -2.8, "magnetic_order": "ferrimagnetic, undecided", "vCPU_hours": 100, "longest_run": "Our DFT code, HSE06+D3 relaxation (80 atoms, 2 k-points, spin-polarised, 4 steps): 42 min on 32 vCPUs (AMD EPYC)"}, {"method": "HSEsol", "program": "our DFT code", "values": {"volume": 11.59, "a": 12.285}, "minus_measured": {"volume": -0.43, "a": -0.15}, "volume_above_measured_percent": -3.6, "magnetic_order": "ferrimagnetic, undecided", "vCPU_hours": 107, "longest_run": "Our DFT code, HSEsol relaxation (80 atoms, 2 k-points, spin-polarised, 6 steps): 59 min on 32 vCPUs (AMD EPYC)"}, {"method": "PBE0", "program": "our DFT code", "values": {"volume": 11.9, "a": 12.394}, "minus_measured": {"volume": -0.12, "a": -0.041}, "volume_above_measured_percent": -1.0, "magnetic_order": "ferrimagnetic, undecided", "vCPU_hours": 95, "longest_run": "Our DFT code, PBE0 relaxation (80 atoms, 2 k-points, spin-polarised, 4 steps): 42 min on 32 vCPUs (Intel Xeon)"}, {"method": "r²SCAN0", "program": "our DFT code", "values": {"volume": 11.77, "a": 12.35}, "minus_measured": {"volume": -0.25, "a": -0.085}, "volume_above_measured_percent": -2.0, "magnetic_order": "ferrimagnetic, undecided", "vCPU_hours": 76, "longest_run": "Our DFT code, r²SCAN0 relaxation (80 atoms, 2 k-points, spin-polarised, 4 steps): 25 min on 32 vCPUs (AMD EPYC)"}, {"method": "r²SCANh", "program": "our DFT code", "values": {"volume": 11.82, "a": 12.367}, "minus_measured": {"volume": -0.2, "a": -0.068}, "volume_above_measured_percent": -1.6, "magnetic_order": "ferrimagnetic, undecided", "vCPU_hours": 71, "longest_run": "Our DFT code, r²SCANh single point (80 atoms, 2 k-points, spin-polarised): 17 min on 32 vCPUs (Intel Xeon)"}]}, "without_a_value": [{"methods": ["SCAN in VASP"], "why": "Our set-up doesn't run it."}, {"methods": ["OFR2 in VASP"], "why": "Our set-up doesn't run it."}, {"methods": ["AFQMC on the volume"], "why": "Our set-up doesn't run it: AFQMC isn't set up for Tb, for want of an atomic dataset with which its Hartree–Fock and RPA parts are known to be sound."}]}